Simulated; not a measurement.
{"formula": "Cs2MgSn3Se8", "space_group": "P2_12_12_1", "property": "cell", "units": {"volume": "Å³ per atom", "a": "Å", "b": "Å", "c": "Å"}, "notes": ["The measured volume is a single paper's, mostly at room temperature, and other papers' can differ from it by 1 or 2%.", "A calculated cell leaves out zero-point and thermal expansion, unless its method names them.", "The starting structure is a measured one from the Crystallography Open Database, with 56 atoms in the primitive cell.", "A method without structure_from relaxed the crystal itself. Its time sums all of its runs on this crystal, with any search of magnetic orders. A method with structure_from starts from that ground state, whose runs its time leaves out, and so does one with relaxed_again_from, which then relaxes the crystal by its own method. Runs on elements and free atoms, which many crystals share, are mostly left out too. Machines differ, so like runs' times can differ severalfold. K-points are counted before symmetry."], "caution": "Some of these results are doubtful; see the notes after them.", "measured": [{"quantity": "volume", "value": 33.29, "conditions": "at an unlisted temperature", "source": "Morris et al., Chemistry of Materials, 2013; COD 4001811"}, {"quantity": "a", "value": 7.905, "conditions": "at an unlisted temperature", "source": "Morris et al., Chemistry of Materials, 2013; COD 4001811"}, {"quantity": "b", "value": 12.766, "conditions": "at an unlisted temperature", "source": "Morris et al., Chemistry of Materials, 2013; COD 4001811"}, {"quantity": "c", "value": 18.474, "conditions": "at an unlisted temperature", "source": "Morris et al., Chemistry of Materials, 2013; COD 4001811"}], "calculated": {"the local density approximation": [{"method": "LDA", "program": "our DFT code", "values": {"volume": 30.59, "a": 7.741, "b": 12.235, "c": 18.088}, "minus_measured": {"volume": -2.7, "a": -0.164, "b": -0.531, "c": -0.386}, "volume_above_measured_percent": -8.1, "vCPU_hours": 2.1, "longest_run": "Our DFT code, LDA single point with band energies (56 atoms, 16 k-points, bands at 80 k-points): 3.0 min on 16 vCPUs (AMD EPYC)"}], "GGAs": [{"method": "AM05", "program": "VASP 6.6.1", "values": {"volume": 36.55, "a": 7.993, "b": 13.777, "c": 18.587}, "minus_measured": {"volume": 3.26, "a": 0.088, "b": 1.011, "c": 0.113}, "volume_above_measured_percent": 9.8}, {"method": "BLYP", "program": "our DFT code", "caution": "Some of these results are doubtful; see the notes after them.", "values": {"volume": 43.13}, "minus_measured": {"volume": 9.84}, "volume_above_measured_percent": 29.5, "vCPU_hours": 3.4, "longest_run": "Our DFT code, BLYP single point with band energies (56 atoms, 4 k-points, bands at 68 k-points): 6.8 min on 16 vCPUs (Intel Xeon)"}, {"method": "PBE", "program": "VASP 6.6.1", "values": {"volume": 37.47, "a": 8.083, "b": 13.764, "c": 18.862}, "minus_measured": {"volume": 4.18, "a": 0.178, "b": 0.998, "c": 0.388}, "volume_above_measured_percent": 12.6}, {"method": "PBE", "program": "our DFT code", "values": {"volume": 37.46, "a": 8.077, "b": 13.806, "c": 18.815}, "minus_measured": {"volume": 4.17, "a": 0.172, "b": 1.04, "c": 0.341}, "volume_above_measured_percent": 12.5, "vCPU_hours": 4.0, "longest_run": "Our DFT code, PBE single point with band energies (56 atoms, 6 k-points, bands at 68 k-points): 7.5 min on 16 vCPUs (AMD EPYC)"}, {"method": "PBEsol", "program": "our DFT code", "values": {"volume": 32.92, "a": 7.892, "b": 12.705, "c": 18.384}, "minus_measured": {"volume": -0.37, "a": -0.013, "b": -0.061, "c": -0.09}, "volume_above_measured_percent": -1.1, "vCPU_hours": 1.9, "longest_run": "Our DFT code, PBEsol single point with band energies (56 atoms, 6 k-points, bands at 27 k-points): 2.5 min on 16 vCPUs (AMD EPYC)"}, {"method": "PBEsol", "program": "VASP 6.6.1", "values": {"volume": 32.89, "a": 7.884, "b": 12.643, "c": 18.478}, "minus_measured": {"volume": -0.4, "a": -0.021, "b": -0.123, "c": 0.004}, "volume_above_measured_percent": -1.2}, {"method": "revPBE", "program": "our DFT code", "caution": "Some of these results are doubtful; see the notes after them.", "values": {"volume": 42.69}, "minus_measured": {"volume": 9.4}, "volume_above_measured_percent": 28.2, "vCPU_hours": 2.7, "longest_run": "Our DFT code, revPBE single point with band energies (56 atoms, 4 k-points, bands at 68 k-points): 4.0 min on 16 vCPUs (AMD EPYC)"}, {"method": "RPBE", "program": "our DFT code", "caution": "Some of these results are doubtful; see the notes after them.", "values": {"volume": 43.24}, "minus_measured": {"volume": 9.95}, "volume_above_measured_percent": 29.9, "vCPU_hours": 2.8, "longest_run": "Our DFT code, RPBE single point with band energies (56 atoms, 4 k-points, bands at 68 k-points): 3.2 min on 16 vCPUs (AMD EPYC)"}], "GGAs with dispersion forces": [{"method": "BEEF-vdW", "program": "VASP 6.6.1", "values": {"volume": 37.73, "a": 8.141, "b": 13.663, "c": 18.993}, "minus_measured": {"volume": 4.44, "a": 0.236, "b": 0.897, "c": 0.519}, "volume_above_measured_percent": 13.3}, {"method": "optB86b-vdW", "program": "VASP 6.6.1", "values": {"volume": 33.11, "a": 7.918, "b": 12.6, "c": 18.582}, "minus_measured": {"volume": -0.18, "a": 0.013, "b": -0.166, "c": 0.108}, "volume_above_measured_percent": -0.6}, {"method": "optB88-vdW", "program": "VASP 6.6.1", "values": {"volume": 33.72, "a": 7.96, "b": 12.682, "c": 18.707}, "minus_measured": {"volume": 0.43, "a": 0.055, "b": -0.084, "c": 0.233}, "volume_above_measured_percent": 1.3}, {"method": "PBE+D3", "program": "our DFT code", "values": {"volume": 32.9, "a": 7.908, "b": 12.618, "c": 18.462}, "minus_measured": {"volume": -0.39, "a": 0.003, "b": -0.148, "c": -0.012}, "volume_above_measured_percent": -1.2, "vCPU_hours": 1.5, "longest_run": "Our DFT code, PBE+D3 single point with band energies (56 atoms, 6 k-points, bands at 28 k-points): 2.1 min on 16 vCPUs (Intel Xeon)"}, {"method": "rev-vdW-DF2", "program": "VASP 6.6.1", "values": {"volume": 33.31, "a": 7.932, "b": 12.628, "c": 18.621}, "minus_measured": {"volume": 0.02, "a": 0.027, "b": -0.138, "c": 0.147}, "volume_above_measured_percent": 0.0}, {"method": "revPBE+D3", "program": "our DFT code", "values": {"volume": 32.47, "a": 7.886, "b": 12.516, "c": 18.422}, "minus_measured": {"volume": -0.82, "a": -0.019, "b": -0.25, "c": -0.052}, "volume_above_measured_percent": -2.5, "vCPU_hours": 1.5, "longest_run": "Our DFT code, revPBE+D3 single point (56 atoms, 6 k-points, spin-polarised): 1.8 min on 16 vCPUs (AMD EPYC)"}, {"method": "rVV10", "program": "VASP 6.6.1", "values": {"volume": 33.8, "a": 7.988, "b": 12.654, "c": 18.727}, "minus_measured": {"volume": 0.51, "a": 0.083, "b": -0.112, "c": 0.253}, "volume_above_measured_percent": 1.5}, {"method": "vdW-DF-cx", "program": "VASP 6.6.1", "values": {"volume": 32.68, "a": 7.889, "b": 12.542, "c": 18.5}, "minus_measured": {"volume": -0.61, "a": -0.016, "b": -0.224, "c": 0.026}, "volume_above_measured_percent": -1.8}, {"method": "vdW-DF2", "program": "VASP 6.6.1", "values": {"volume": 37.33, "a": 8.161, "b": 13.253, "c": 19.326}, "minus_measured": {"volume": 4.04, "a": 0.256, "b": 0.487, "c": 0.852}, "volume_above_measured_percent": 12.1}, {"method": "vdW-DF3-opt2", "program": "VASP 6.6.1", "values": {"volume": 32.72, "a": 7.901, "b": 12.556, "c": 18.471}, "minus_measured": {"volume": -0.57, "a": -0.004, "b": -0.21, "c": -0.003}, "volume_above_measured_percent": -1.7}], "meta-GGAs": [{"method": "LAK", "program": "VASP 6.6.1", "values": {"volume": 35.73, "a": 8.07, "b": 13.104, "c": 18.923}, "minus_measured": {"volume": 2.44, "a": 0.165, "b": 0.338, "c": 0.449}, "volume_above_measured_percent": 7.3}, {"method": "MS2", "program": "VASP 6.6.1", "values": {"volume": 35.34, "a": 8.019, "b": 13.244, "c": 18.636}, "minus_measured": {"volume": 2.05, "a": 0.114, "b": 0.478, "c": 0.162}, "volume_above_measured_percent": 6.2}, {"method": "r²SCAN", "program": "our DFT code", "values": {"volume": 35.2, "a": 8.019, "b": 13.161, "c": 18.675}, "minus_measured": {"volume": 1.91, "a": 0.114, "b": 0.395, "c": 0.201}, "volume_above_measured_percent": 5.7, "vCPU_hours": 2.6, "longest_run": "Our DFT code, r²SCAN relaxation (56 atoms, 24 k-points, 2 steps): 2.5 min on 16 vCPUs (Intel Xeon)"}, {"method": "r²SCAN", "program": "VASP 6.6.1", "values": {"volume": 35.11, "a": 8.004, "b": 13.161, "c": 18.666}, "minus_measured": {"volume": 1.82, "a": 0.099, "b": 0.395, "c": 0.192}, "volume_above_measured_percent": 5.5}, {"method": "r²SCAN+D3", "program": "our DFT code", "values": {"volume": 33.5, "a": 7.945, "b": 12.74, "c": 18.534}, "minus_measured": {"volume": 0.21, "a": 0.04, "b": -0.026, "c": 0.06}, "volume_above_measured_percent": 0.6, "vCPU_hours": 2.0, "longest_run": "Our DFT code, r²SCAN+D3 single point with band energies (56 atoms, 6 k-points, bands at 22 k-points): 2.2 min on 16 vCPUs (Intel Xeon)"}, {"method": "r²SCAN+D4", "program": "our DFT code", "values": {"volume": 34.01, "a": 7.967, "b": 12.867, "c": 18.577}, "minus_measured": {"volume": 0.72, "a": 0.062, "b": 0.101, "c": 0.103}, "volume_above_measured_percent": 2.2, "vCPU_hours": 1.9, "longest_run": "Our DFT code, r²SCAN+D4 single point with band energies (56 atoms, 6 k-points, bands at 22 k-points): 2.2 min on 16 vCPUs (Intel Xeon)"}, {"method": "r²SCAN+rVV10", "program": "our DFT code", "values": {"volume": 33.21, "a": 7.93, "b": 12.675, "c": 18.502}, "minus_measured": {"volume": -0.08, "a": 0.025, "b": -0.091, "c": 0.028}, "volume_above_measured_percent": -0.2, "vCPU_hours": 1.9, "longest_run": "Our DFT code, r²SCAN+rVV10 single point with band energies (56 atoms, 6 k-points, bands at 27 k-points): 2.3 min on 16 vCPUs (Intel Xeon)"}], "hybrid functionals": [{"method": "B3LYP", "program": "our DFT code", "caution": "Some of these results are doubtful; see the notes after them.", "values": {"volume": 41.22}, "minus_measured": {"volume": 7.93}, "volume_above_measured_percent": 23.8, "vCPU_hours": 12, "longest_run": "Our DFT code, r²SCAN single point with band energies (56 atoms, 6 k-points, bands at 68 k-points): 14 min on 16 vCPUs (AMD EPYC)"}, {"method": "HSE06", "program": "our DFT code", "caution": "Some of these results are doubtful; see the notes after them.", "values": {"volume": 37.0, "a": 7.996, "b": 13.806, "c": 18.772}, "minus_measured": {"volume": 3.71, "a": 0.091, "b": 1.04, "c": 0.298}, "volume_above_measured_percent": 11.2, "vCPU_hours": 20, "longest_run": "Our DFT code, r²SCAN relaxation (56 atoms, 24 k-points, 9 steps): 13 min on 16 vCPUs (AMD EPYC)"}, {"method": "HSE06+D3", "program": "our DFT code", "values": {"volume": 31.57, "a": 7.813, "b": 12.392, "c": 18.262}, "minus_measured": {"volume": -1.72, "a": -0.092, "b": -0.374, "c": -0.212}, "volume_above_measured_percent": -5.2, "vCPU_hours": 14, "longest_run": "Our DFT code, r²SCAN+rVV10 relaxation (56 atoms, 24 k-points, 8 steps): 13 min on 16 vCPUs (Intel Xeon)"}, {"method": "HSEsol", "program": "our DFT code", "values": {"volume": 33.6, "a": 7.917, "b": 12.931, "c": 18.383}, "minus_measured": {"volume": 0.31, "a": 0.012, "b": 0.165, "c": -0.091}, "volume_above_measured_percent": 0.9, "vCPU_hours": 352, "longest_run": "Our DFT code, HSEsol single point with band energies, unfinished (56 atoms, 4 k-points, bands at 3 k-points): 10 h on 32 vCPUs (AMD EPYC)"}, {"method": "PBE0", "program": "our DFT code", "values": {"volume": 36.8, "a": 8.002, "b": 13.734, "c": 18.75}, "minus_measured": {"volume": 3.51, "a": 0.097, "b": 0.968, "c": 0.276}, "volume_above_measured_percent": 10.5, "vCPU_hours": 20, "longest_run": "Our DFT code, r²SCAN single point with band energies (56 atoms, 6 k-points, bands at 68 k-points): 15 min on 16 vCPUs (Intel Xeon)"}, {"method": "r²SCAN0", "program": "our DFT code", "values": {"volume": 34.99, "a": 7.982, "b": 13.213, "c": 18.578}, "minus_measured": {"volume": 1.7, "a": 0.077, "b": 0.447, "c": 0.104}, "volume_above_measured_percent": 5.1, "vCPU_hours": 10.0, "longest_run": "Our DFT code, r²SCAN relaxation (56 atoms, 24 k-points, 7 steps): 5.5 min on 16 vCPUs (Intel Xeon)"}, {"method": "r²SCANh", "program": "our DFT code", "values": {"volume": 35.1, "a": 7.997, "b": 13.191, "c": 18.634}, "minus_measured": {"volume": 1.81, "a": 0.092, "b": 0.425, "c": 0.16}, "volume_above_measured_percent": 5.4, "vCPU_hours": 9.3, "longest_run": "Our DFT code, r²SCANh single point with band energies (56 atoms, 4 k-points, bands at 2 k-points): 5.9 min on 32 vCPUs (Intel Xeon)"}]}, "without_a_value": [{"methods": ["HSE06 in VASP"], "why": "It gave no result. The cell is over our size limit for HSE06 in VASP, which counts its volume, electrons and k-points."}, {"methods": ["r²SCAN in ABINIT"], "why": "It gave no result. Our own script stopped ABINIT's run of band energies, because its log had been silent for 30 minutes. But ABINIT logs only the first k-point of such a run, so it was probably still working. That is listed as an error, though the stop was ours."}, {"methods": ["SCAN in VASP"], "why": "It gave no result. It was stopped before it finished."}, {"methods": ["revTPSS in VASP"], "why": "Our set-up doesn't run it."}, {"methods": ["r²SCAN-L in VASP"], "why": "Our set-up doesn't run it."}, {"methods": ["OFR2 in VASP"], "why": "Our set-up doesn't run it."}], "notes_on_the_results": {"notes_on_several_methods": [{"methods": ["BLYP", "revPBE", "RPBE", "B3LYP", "HSE06"], "note": "Its relaxation moved far from the starting structure, so its bonding may differ from the real crystal's."}]}}